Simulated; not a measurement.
{"formula": "CdS", "space_group": "P6_3mc", "property": "cell", "units": {"volume": "Å³ per atom", "a": "Å", "c": "Å"}, "notes": ["The measured volume is a single paper's, mostly at room temperature, and other papers' can differ from it by 1 or 2%.", "A calculated cell leaves out zero-point and thermal expansion, unless its method names them.", "The starting structure is a measured one from the Crystallography Open Database, with 4 atoms in the primitive cell.", "A method without structure_from relaxed the crystal itself. Its time sums all of its runs on this crystal, with any search of magnetic orders. A method with structure_from starts from that ground state, whose runs its time leaves out, and so does one with relaxed_again_from, which then relaxes the crystal by its own method. Runs on elements and free atoms, which many crystals share, are mostly left out too. Machines differ, so like runs' times can differ severalfold. K-points are counted before symmetry."], "measured": [{"quantity": "volume", "value": 25.12, "conditions": "at an unlisted temperature", "source": "Ulrich and Zachariasen, Zeitschrift für Kristallographie, 1925; COD 1011054", "remark": "Cells that old were often given in kX units, and so may be 0.2% too short."}, {"quantity": "a", "value": 4.15, "conditions": "at an unlisted temperature", "source": "Ulrich and Zachariasen, Zeitschrift für Kristallographie, 1925; COD 1011054"}, {"quantity": "c", "value": 6.737, "conditions": "at an unlisted temperature", "source": "Ulrich and Zachariasen, Zeitschrift für Kristallographie, 1925; COD 1011054"}], "calculated": {"learned potentials": [{"method": "MACE-MPA-0 (a learned potential that was trained on PBE), at its own relaxed structure and not DFT's", "program": "UPET 0.3.1; MACE 0.3.16; ASE 3.30", "calculation": "a look by learned potentials", "values": {"volume": 26.32}, "minus_measured": {"volume": 1.2}, "vCPU_hours": 0.35, "longest_run": "The learned potentials MACE-MPA-0, PET-MAD, PET-OMat and PET-OMATPES, relaxation in each (32 atoms): 1.9 min on 4 vCPUs (AMD EPYC)", "time_is_shared_with": ["PET-MAD", "PET-OMATPES", "PET-OMat"]}, {"method": "PET-MAD (a learned potential that was trained on r²SCAN), at its own relaxed structure and not DFT's", "program": "UPET 0.3.1; MACE 0.3.16; ASE 3.30", "calculation": "a look by learned potentials", "values": {"volume": 25.35}, "minus_measured": {"volume": 0.23}, "vCPU_hours": 0.35, "longest_run": "The learned potentials MACE-MPA-0, PET-MAD, PET-OMat and PET-OMATPES, relaxation in each (32 atoms): 1.9 min on 4 vCPUs (AMD EPYC)", "time_is_shared_with": ["PET-OMATPES", "PET-OMat", "MACE-MPA-0"]}, {"method": "PET-OMat (a learned potential that was trained on PBE), at its own relaxed structure and not DFT's", "program": "UPET 0.3.1; MACE 0.3.16; ASE 3.30", "calculation": "a look by learned potentials", "values": {"volume": 26.18}, "minus_measured": {"volume": 1.06}, "vCPU_hours": 0.35, "longest_run": "The learned potentials MACE-MPA-0, PET-MAD, PET-OMat and PET-OMATPES, relaxation in each (32 atoms): 1.9 min on 4 vCPUs (AMD EPYC)", "time_is_shared_with": ["PET-MAD", "PET-OMATPES", "MACE-MPA-0"]}, {"method": "PET-OMATPES (a learned potential that was trained on r²SCAN), at its own relaxed structure and not DFT's", "program": "UPET 0.3.1; MACE 0.3.16; ASE 3.30", "calculation": "a look by learned potentials", "values": {"volume": 25.52}, "minus_measured": {"volume": 0.4}, "vCPU_hours": 0.35, "longest_run": "The learned potentials MACE-MPA-0, PET-MAD, PET-OMat and PET-OMATPES, relaxation in each (32 atoms): 1.9 min on 4 vCPUs (AMD EPYC)", "time_is_shared_with": ["PET-MAD", "PET-OMat", "MACE-MPA-0"]}], "the local density approximation": [{"method": "LDA", "program": "our DFT code", "values": {"volume": 23.85, "a": 4.075, "c": 6.636}, "minus_measured": {"volume": -1.27, "a": -0.075, "c": -0.101}, "volume_above_measured_percent": -5.0, "vCPU_hours": 0.022, "longest_run": "Our DFT code, LDA relaxation (4 atoms, 144 k-points, 5 steps): 5 s on 4 vCPUs (Intel Xeon)"}], "GGAs": [{"method": "AM05", "program": "VASP 6.6.1", "values": {"volume": 24.94, "a": 4.137, "c": 6.73}, "minus_measured": {"volume": -0.18, "a": -0.013, "c": -0.007}, "volume_above_measured_percent": -0.7}, {"method": "BLYP", "program": "our DFT code", "values": {"volume": 27.53, "a": 4.272, "c": 6.968}, "minus_measured": {"volume": 2.41, "a": 0.122, "c": 0.231}, "volume_above_measured_percent": 9.6, "vCPU_hours": 0.036, "longest_run": "Our DFT code, BLYP relaxation (4 atoms, 144 k-points, 5 steps): 7 s on 4 vCPUs (Intel Xeon)"}, {"method": "PBE", "program": "VASP 6.6.1", "values": {"volume": 26.01, "a": 4.195, "c": 6.826}, "minus_measured": {"volume": 0.89, "a": 0.045, "c": 0.089}, "volume_above_measured_percent": 3.5}, {"method": "PBE", "program": "our DFT code", "values": {"volume": 26.04, "a": 4.198, "c": 6.826}, "minus_measured": {"volume": 0.92, "a": 0.048, "c": 0.089}, "volume_above_measured_percent": 3.7, "vCPU_hours": 0.039, "longest_run": "Our DFT code, PBE single point with band energies (4 atoms, 144 k-points, bands at 64 k-points): 11 s on 4 vCPUs (Intel Xeon)"}, {"method": "PBEsol", "program": "our DFT code", "values": {"volume": 24.71, "a": 4.126, "c": 6.704}, "minus_measured": {"volume": -0.41, "a": -0.024, "c": -0.033}, "volume_above_measured_percent": -1.6, "vCPU_hours": 0.026, "longest_run": "Our DFT code, PBEsol relaxation (4 atoms, 144 k-points, 4 steps): 9 s on 4 vCPUs (Intel Xeon)"}, {"method": "PBEsol", "program": "VASP 6.6.1", "values": {"volume": 24.7, "a": 4.125, "c": 6.707}, "minus_measured": {"volume": -0.42, "a": -0.025, "c": -0.03}, "volume_above_measured_percent": -1.7}, {"method": "revPBE", "program": "our DFT code", "values": {"volume": 26.81, "a": 4.239, "c": 6.893}, "minus_measured": {"volume": 1.69, "a": 0.089, "c": 0.156}, "volume_above_measured_percent": 6.7, "vCPU_hours": 0.022, "longest_run": "Our DFT code, revPBE relaxation (4 atoms, 144 k-points, 4 steps): 7 s on 4 vCPUs (Intel Xeon)"}, {"method": "RPBE", "program": "our DFT code", "values": {"volume": 27.11, "a": 4.254, "c": 6.919}, "minus_measured": {"volume": 1.99, "a": 0.104, "c": 0.182}, "volume_above_measured_percent": 7.9, "vCPU_hours": 0.026, "longest_run": "Our DFT code, RPBE relaxation (4 atoms, 144 k-points, 4 steps): 7 s on 4 vCPUs (Intel Xeon)"}], "GGAs with dispersion forces": [{"method": "BEEF-vdW", "program": "VASP 6.6.1", "values": {"volume": 26.57, "a": 4.224, "c": 6.879}, "minus_measured": {"volume": 1.45, "a": 0.074, "c": 0.142}, "volume_above_measured_percent": 5.8}, {"method": "optB86b-vdW", "program": "VASP 6.6.1", "values": {"volume": 25.32, "a": 4.156, "c": 6.769}, "minus_measured": {"volume": 0.2, "a": 0.006, "c": 0.032}, "volume_above_measured_percent": 0.8}, {"method": "optB88-vdW", "program": "VASP 6.6.1", "values": {"volume": 25.74, "a": 4.178, "c": 6.811}, "minus_measured": {"volume": 0.62, "a": 0.028, "c": 0.074}, "volume_above_measured_percent": 2.5}, {"method": "PBE+D3", "program": "our DFT code", "values": {"volume": 25.08, "a": 4.144, "c": 6.744}, "minus_measured": {"volume": -0.04, "a": -0.006, "c": 0.007}, "volume_above_measured_percent": -0.2, "vCPU_hours": 0.038, "longest_run": "Our DFT code, PBE+D3 single point with band energies (4 atoms, 144 k-points, bands at 64 k-points): 9 s on 4 vCPUs (Intel Xeon)"}, {"method": "rev-vdW-DF2", "program": "VASP 6.6.1", "values": {"volume": 25.42, "a": 4.161, "c": 6.782}, "minus_measured": {"volume": 0.3, "a": 0.011, "c": 0.045}, "volume_above_measured_percent": 1.2}, {"method": "revPBE+D3", "program": "our DFT code", "values": {"volume": 24.86, "a": 4.131, "c": 6.729}, "minus_measured": {"volume": -0.26, "a": -0.019, "c": -0.008}, "volume_above_measured_percent": -1.0, "vCPU_hours": 0.024, "longest_run": "Our DFT code, revPBE+D3 relaxation (4 atoms, 144 k-points, 5 steps): 6 s on 4 vCPUs (Intel Xeon)"}, {"method": "rVV10", "program": "VASP 6.6.1", "values": {"volume": 26.15, "a": 4.2, "c": 6.846}, "minus_measured": {"volume": 1.03, "a": 0.05, "c": 0.109}, "volume_above_measured_percent": 4.1}, {"method": "vdW-DF-cx", "program": "VASP 6.6.1", "values": {"volume": 24.95, "a": 4.137, "c": 6.733}, "minus_measured": {"volume": -0.17, "a": -0.013, "c": -0.004}, "volume_above_measured_percent": -0.7}, {"method": "vdW-DF2", "program": "VASP 6.6.1", "values": {"volume": 27.95, "a": 4.293, "c": 7.006}, "minus_measured": {"volume": 2.83, "a": 0.143, "c": 0.269}, "volume_above_measured_percent": 11.3}, {"method": "vdW-DF3-opt2", "program": "VASP 6.6.1", "values": {"volume": 25.26, "a": 4.152, "c": 6.767}, "minus_measured": {"volume": 0.14, "a": 0.002, "c": 0.03}, "volume_above_measured_percent": 0.5}], "meta-GGAs": [{"method": "LAK", "program": "VASP 6.6.1", "values": {"volume": 26.49, "a": 4.224, "c": 6.859}, "minus_measured": {"volume": 1.37, "a": 0.074, "c": 0.122}, "volume_above_measured_percent": 5.5}, {"method": "MS2", "program": "VASP 6.6.1", "values": {"volume": 25.25, "a": 4.157, "c": 6.749}, "minus_measured": {"volume": 0.13, "a": 0.007, "c": 0.012}, "volume_above_measured_percent": 0.5}, {"method": "OFR2", "program": "VASP 6.6.1", "values": {"volume": 24.89, "a": 4.136, "c": 6.721}, "minus_measured": {"volume": -0.23, "a": -0.014, "c": -0.016}, "volume_above_measured_percent": -0.9}, {"method": "revTPSS", "program": "VASP 6.6.1", "values": {"volume": 25.64, "a": 4.184, "c": 6.765}, "minus_measured": {"volume": 0.52, "a": 0.034, "c": 0.028}, "volume_above_measured_percent": 2.1}, {"method": "r²SCAN", "program": "our DFT code", "values": {"volume": 25.4, "a": 4.164, "c": 6.766}, "minus_measured": {"volume": 0.28, "a": 0.014, "c": 0.029}, "volume_above_measured_percent": 1.1, "vCPU_hours": 0.034, "longest_run": "Our DFT code, r²SCAN single point (4 atoms, 144 k-points, spin-polarised): 11 s on 4 vCPUs (Intel Xeon)"}, {"method": "r²SCAN", "program": "VASP 6.6.1", "values": {"volume": 25.35, "a": 4.162, "c": 6.76}, "minus_measured": {"volume": 0.23, "a": 0.012, "c": 0.023}, "volume_above_measured_percent": 0.9}, {"method": "r²SCAN", "program": "ABINIT 10.8.3", "values": {"volume": 25.44, "a": 4.167, "c": 6.766}, "minus_measured": {"volume": 0.32, "a": 0.017, "c": 0.029}, "volume_above_measured_percent": 1.3}, {"method": "r²SCAN+D3", "program": "our DFT code", "values": {"volume": 25.01, "a": 4.144, "c": 6.728}, "minus_measured": {"volume": -0.11, "a": -0.006, "c": -0.009}, "volume_above_measured_percent": -0.4, "vCPU_hours": 0.044, "longest_run": "Our DFT code, r²SCAN+D3 single point with band energies (4 atoms, 144 k-points, bands at 64 k-points): 13 s on 4 vCPUs (Intel Xeon)"}, {"method": "r²SCAN+D4", "program": "our DFT code", "values": {"volume": 25.11, "a": 4.149, "c": 6.737}, "minus_measured": {"volume": -0.01, "a": -0.001, "c": 0.0}, "volume_above_measured_percent": 0.0, "vCPU_hours": 0.036, "longest_run": "Our DFT code, r²SCAN+D4 single point (4 atoms, 144 k-points, spin-polarised): 10 s on 4 vCPUs (Intel Xeon)"}, {"method": "r²SCAN+rVV10", "program": "our DFT code", "values": {"volume": 25.04, "a": 4.146, "c": 6.731}, "minus_measured": {"volume": -0.08, "a": -0.004, "c": -0.006}, "volume_above_measured_percent": -0.3, "vCPU_hours": 0.061, "longest_run": "Our DFT code, r²SCAN+rVV10 single point (4 atoms, 144 k-points, spin-polarised): 17 s on 4 vCPUs (Intel Xeon)"}, {"method": "r²SCAN-L", "program": "VASP 6.6.1", "values": {"volume": 25.56, "a": 4.175, "c": 6.774}, "minus_measured": {"volume": 0.44, "a": 0.025, "c": 0.037}, "volume_above_measured_percent": 1.7}, {"method": "SCAN", "program": "VASP 6.6.1", "values": {"volume": 25.15, "a": 4.151, "c": 6.741}, "minus_measured": {"volume": 0.03, "a": 0.001, "c": 0.004}, "volume_above_measured_percent": 0.1}], "hybrid functionals": [{"method": "B3LYP", "program": "our DFT code", "values": {"volume": 26.63, "a": 4.227, "c": 6.885}, "minus_measured": {"volume": 1.51, "a": 0.077, "c": 0.148}, "volume_above_measured_percent": 6.0, "vCPU_hours": 0.64, "longest_run": "Our DFT code, B3LYP relaxation (4 atoms, 75 k-points, 4 steps): 2.1 min on 16 vCPUs (Intel Xeon)"}, {"method": "HSE06", "program": "our DFT code", "values": {"volume": 25.52, "a": 4.171, "c": 6.774}, "minus_measured": {"volume": 0.4, "a": 0.021, "c": 0.037}, "volume_above_measured_percent": 1.6, "vCPU_hours": 0.31, "longest_run": "Our DFT code, HSE06 relaxation (4 atoms, 75 k-points, 3 steps): 37 s on 16 vCPUs (Intel Xeon)"}, {"method": "HSE06", "program": "VASP 6.6.1", "values": {"volume": 25.5, "a": 4.173, "c": 6.764}, "minus_measured": {"volume": 0.38, "a": 0.023, "c": 0.027}, "volume_above_measured_percent": 1.5}, {"method": "HSE06+D3", "program": "our DFT code", "values": {"volume": 24.52, "a": 4.114, "c": 6.692}, "minus_measured": {"volume": -0.6, "a": -0.036, "c": -0.045}, "volume_above_measured_percent": -2.4, "vCPU_hours": 0.43, "longest_run": "Our DFT code, HSE06+D3 relaxation (4 atoms, 75 k-points, 4 steps): 47 s on 16 vCPUs (Intel Xeon)"}, {"method": "HSEsol", "program": "our DFT code", "values": {"volume": 24.62, "a": 4.122, "c": 6.693}, "minus_measured": {"volume": -0.5, "a": -0.028, "c": -0.044}, "volume_above_measured_percent": -2.0, "vCPU_hours": 0.67, "longest_run": "Our DFT code, HSEsol relaxation (4 atoms, 75 k-points, 4 steps): 2.0 min on 16 vCPUs (Intel Xeon)"}, {"method": "PBE0", "program": "our DFT code", "values": {"volume": 25.45, "a": 4.167, "c": 6.768}, "minus_measured": {"volume": 0.33, "a": 0.017, "c": 0.031}, "volume_above_measured_percent": 1.3, "vCPU_hours": 0.3, "longest_run": "Our DFT code, PBE0 single point (4 atoms, 144 k-points): 39 s on 16 vCPUs (Intel Xeon)"}, {"method": "r²SCAN0", "program": "our DFT code", "values": {"volume": 25.13, "a": 4.151, "c": 6.736}, "minus_measured": {"volume": 0.01, "a": 0.001, "c": -0.001}, "volume_above_measured_percent": 0.0, "vCPU_hours": 0.18, "longest_run": "Our DFT code, r²SCAN0 relaxation (4 atoms, 75 k-points, 3 steps): 22 s on 16 vCPUs (Intel Xeon)"}, {"method": "r²SCANh", "program": "our DFT code", "values": {"volume": 25.29, "a": 4.159, "c": 6.752}, "minus_measured": {"volume": 0.17, "a": 0.009, "c": 0.015}, "volume_above_measured_percent": 0.7, "vCPU_hours": 0.37, "longest_run": "Our DFT code, r²SCANh single point (4 atoms, 144 k-points): 40 s on 16 vCPUs (Intel Xeon)"}]}}